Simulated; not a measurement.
{"formula": "FeB", "space_group": "Pnma", "property": "formation and cohesive energy", "units": {"formation energy": "eV per atom", "cohesive energy": "eV per atom"}, "notes": ["A measured enthalpy of formation is usually for about 298 K, and from the elements in their standard states. It includes zero-point motion and the heat that the compound and its elements take up from 0 K, which a calculated formation energy leaves out.", "The measured volume is a single paper's, mostly at room temperature, and other papers' can differ from it by 1 or 2%.", "The starting structure is a measured one from the Crystallography Open Database, with 8 atoms in the primitive cell.", "Each ground state has the lowest of a few collinear magnetic orders, which needn't be the real crystal's.", "A method without structure_from relaxed the crystal itself. Its time sums all of its runs on this crystal, with any search of magnetic orders. A method with structure_from starts from that ground state, whose runs its time leaves out, and so does one with relaxed_again_from, which then relaxes the crystal by its own method. Runs on elements and free atoms, which many crystals share, are mostly left out too. Machines differ, so like runs' times can differ severalfold. K-points are counted before symmetry."], "measured": [{"quantity": "enthalpy of formation", "value": -0.369, "conditions": "at 298 K, taken here to be of the form with space group Pnma", "source": "quoted by Bialon et al., arXiv:1104.2136, 2011"}, {"quantity": "cohesive energy", "value": 5.45, "conditions": "as an enthalpy, which we made from the first enthalpy of formation above and the elements' measured enthalpies of atomisation at 298 K", "source": "for the elements, McBride et al., NASA Glenn Coefficients for Calculating Thermodynamic Properties of Individual Species, 2002; Cox et al., CODATA Key Values for Thermodynamics, 1989", "remark": "Vibrations, and the free atoms' spin–orbit coupling, usually put such a value below the cohesive energy that is calculated without them, most of all with light or with heavy elements."}], "calculated": {"learned potentials": [{"method": "MACE-MPA-0 (a learned potential that was trained on PBE), at its own relaxed structure and not DFT's", "program": "UPET 0.3.1; MACE 0.3.16; ASE 3.30", "values": {"formation energy": -0.388}, "minus_measured": {"formation energy": -0.019}, "vCPU_hours": 0.68, "longest_run": "The learned potentials MACE-MPA-0, PET-MAD, PET-OMat and PET-OMATPES, relaxation in each (72 atoms): 99 s on 4 vCPUs (AMD EPYC)", "time_is_shared_with": ["PET-OMATPES", "PET-OMat"]}, {"method": "PET-OMat (a learned potential that was trained on PBE), at its own relaxed structure and not DFT's", "program": "UPET 0.3.1; MACE 0.3.16; ASE 3.30", "values": {"formation energy": -0.369}, "minus_measured": {"formation energy": 0.0}, "vCPU_hours": 0.68, "longest_run": "The learned potentials MACE-MPA-0, PET-MAD, PET-OMat and PET-OMATPES, relaxation in each (72 atoms): 99 s on 4 vCPUs (AMD EPYC)", "time_is_shared_with": ["PET-OMATPES", "MACE-MPA-0"]}, {"method": "PET-OMATPES (a learned potential that was trained on r²SCAN), at its own relaxed structure and not DFT's", "program": "UPET 0.3.1; MACE 0.3.16; ASE 3.30", "notes": ["In our tests against r²SCAN, PET-OMATPES's formation energies were typically 0.1 eV too high for each Fe (with a scatter of 0.15)."], "values": {"formation energy": -0.242}, "minus_measured": {"formation energy": 0.127}, "vCPU_hours": 0.68, "longest_run": "The learned potentials MACE-MPA-0, PET-MAD, PET-OMat and PET-OMATPES, relaxation in each (72 atoms): 99 s on 4 vCPUs (AMD EPYC)", "time_is_shared_with": ["PET-OMat", "MACE-MPA-0"]}], "the local density approximation": [{"method": "LDA", "program": "our DFT code", "notes": ["Its PAW files were made for PBE, and in tests two programs' LDA formation energies typically differed by 0.01 eV per atom, and by 0.02 in oxides."], "values": {"formation energy": -0.421}, "minus_measured": {"formation energy": -0.052}, "volume_above_measured_percent": -8.8, "magnetic_order": "ferromagnetic", "vCPU_hours": 2.6, "longest_run": "Our DFT code, LDA relaxation (16 atoms, 336 k-points, spin-polarised, 11 steps): 3.0 min on 16 vCPUs (AMD EPYC)"}], "GGAs": [{"method": "AM05", "program": "VASP 6.6.1", "values": {"formation energy": -0.46}, "minus_measured": {"formation energy": -0.091}, "volume_above_measured_percent": -6.8, "magnetic_order": "ferromagnetic", "notes_on_the_results": {"notes": ["Its formation energy is from hcp Fe (space group P6_3/mmc, antiferromagnetic in AM05, unlike the real metal; AM05 puts this form 46 meV per atom lower than bcc Fe) and α-rhombohedral B (space group R-3m)."]}}, {"method": "BLYP", "program": "our DFT code", "values": {"formation energy": -0.228}, "minus_measured": {"formation energy": 0.141}, "volume_above_measured_percent": 0.3, "magnetic_order": "ferromagnetic", "vCPU_hours": 3.9, "longest_run": "Our DFT code, BLYP relaxation (16 atoms, 280 k-points, spin-polarised, 18 steps): 4.1 min on 16 vCPUs (AMD EPYC)"}, {"method": "PBE", "program": "VASP 6.6.1", "values": {"formation energy": -0.375}, "minus_measured": {"formation energy": -0.006}, "volume_above_measured_percent": -3.4, "magnetic_order": "ferromagnetic"}, {"method": "PBE", "program": "our DFT code", "values": {"formation energy": -0.377}, "minus_measured": {"formation energy": -0.008}, "volume_above_measured_percent": -3.5, "magnetic_order": "ferromagnetic", "vCPU_hours": 3.7, "longest_run": "Our DFT code, PBE relaxation (16 atoms, 336 k-points, spin-polarised, 8 steps): 2.7 min on 16 vCPUs (Intel Xeon)"}, {"method": "PBEsol", "program": "our DFT code", "values": {"formation energy": -0.44}, "minus_measured": {"formation energy": -0.071}, "volume_above_measured_percent": -6.3, "magnetic_order": "ferromagnetic", "vCPU_hours": 3.7, "longest_run": "Our DFT code, PBEsol relaxation (32 atoms, 160 k-points, spin-polarised, 8 steps): 3.4 min on 16 vCPUs (AMD EPYC)", "notes_on_the_results": {"notes": ["Its formation energy is from hcp Fe (space group P6_3/mmc, antiferromagnetic in PBEsol, unlike the real metal; PBEsol puts this form 37 meV per atom lower than bcc Fe) and α-rhombohedral B (space group R-3m)."]}}, {"method": "PBEsol", "program": "VASP 6.6.1", "values": {"formation energy": -0.436}, "minus_measured": {"formation energy": -0.067}, "volume_above_measured_percent": -6.2, "magnetic_order": "ferromagnetic", "notes_on_the_results": {"notes": ["Its formation energy is from hcp Fe (space group P6_3/mmc, antiferromagnetic in PBEsol, unlike the real metal; PBEsol puts this form 36 meV per atom lower than bcc Fe) and α-rhombohedral B (space group R-3m)."]}}, {"method": "revPBE", "program": "our DFT code", "values": {"formation energy": -0.35}, "minus_measured": {"formation energy": 0.019}, "volume_above_measured_percent": -2.0, "magnetic_order": "ferromagnetic", "vCPU_hours": 2.9, "longest_run": "Our DFT code, revPBE relaxation (16 atoms, 280 k-points, spin-polarised, 14 steps): 2.8 min on 16 vCPUs (AMD EPYC)"}, {"method": "RPBE", "program": "our DFT code", "values": {"formation energy": -0.338}, "minus_measured": {"formation energy": 0.031}, "volume_above_measured_percent": -1.4, "magnetic_order": "ferromagnetic, undecided", "vCPU_hours": 4.7, "longest_run": "Our DFT code, RPBE relaxation (16 atoms, 280 k-points, spin-polarised, 17 steps): 5.5 min on 16 vCPUs (Intel Xeon)"}], "GGAs with dispersion forces": [{"method": "BEEF-vdW", "program": "VASP 6.6.1", "values": {"formation energy": -0.319}, "minus_measured": {"formation energy": 0.05}, "volume_above_measured_percent": -1.7, "magnetic_order": "antiferromagnetic, undecided"}, {"method": "optB88-vdW", "program": "VASP 6.6.1", "values": {"formation energy": -0.325}, "minus_measured": {"formation energy": 0.044}, "volume_above_measured_percent": -3.2, "magnetic_order": "ferromagnetic"}, {"method": "PBE+D3", "program": "our DFT code", "values": {"formation energy": -0.427}, "minus_measured": {"formation energy": -0.058}, "volume_above_measured_percent": -5.7, "magnetic_order": "ferromagnetic", "vCPU_hours": 2.9, "longest_run": "Our DFT code, PBE+D3 relaxation (32 atoms, 160 k-points, spin-polarised, 7 steps): 1.9 min on 16 vCPUs (AMD EPYC)"}, {"method": "rev-vdW-DF2", "program": "VASP 6.6.1", "values": {"formation energy": -0.38}, "minus_measured": {"formation energy": -0.011}, "volume_above_measured_percent": -4.4, "magnetic_order": "ferromagnetic"}, {"method": "revPBE+D3", "program": "our DFT code", "values": {"formation energy": -0.451}, "minus_measured": {"formation energy": -0.082}, "volume_above_measured_percent": -6.6, "magnetic_order": "ferromagnetic", "vCPU_hours": 2.7, "longest_run": "Our DFT code, revPBE+D3 relaxation (16 atoms, 320 k-points, spin-polarised, 4 steps): 2.2 min on 16 vCPUs (AMD EPYC)"}, {"method": "rVV10", "program": "VASP 6.6.1", "values": {"formation energy": -0.318}, "minus_measured": {"formation energy": 0.051}, "volume_above_measured_percent": -2.6, "magnetic_order": "ferromagnetic"}, {"method": "vdW-DF-cx", "program": "VASP 6.6.1", "values": {"formation energy": -0.416}, "minus_measured": {"formation energy": -0.047}, "volume_above_measured_percent": -5.1, "magnetic_order": "ferromagnetic"}, {"method": "vdW-DF2", "program": "VASP 6.6.1", "values": {"formation energy": -0.171}, "minus_measured": {"formation energy": 0.198}, "volume_above_measured_percent": 1.3, "magnetic_order": "ferromagnetic"}, {"method": "vdW-DF3-opt2", "program": "VASP 6.6.1", "values": {"formation energy": -0.386}, "minus_measured": {"formation energy": -0.017}, "volume_above_measured_percent": -4.8, "magnetic_order": "ferromagnetic"}, {"method": "BEEF-vdW, with its ensemble's spread", "program": "VASP 6.6.1", "relaxed_again_from": "r²SCAN", "magnetic_order_of_its_ground_state": "antiferromagnetic", "uncertainty_of_the_calculation": {"formation energy": 0.11}, "values": {"formation energy": -0.316}, "minus_measured": {"formation energy": 0.053}}], "meta-GGAs": [{"method": "LAK", "program": "VASP 6.6.1", "values": {"formation energy": -0.112}, "minus_measured": {"formation energy": 0.257}, "volume_above_measured_percent": 7.5, "magnetic_order": "ferromagnetic, undecided"}, {"method": "MS2", "program": "VASP 6.6.1", "notes": ["In our tests on magnetic metals, MS2's runs in VASP on one structure settled in states up to 0.17 eV per atom apart."], "values": {"formation energy": -0.255}, "minus_measured": {"formation energy": 0.114}, "volume_above_measured_percent": -3.8, "magnetic_order": "antiferromagnetic"}, {"method": "revTPSS", "program": "VASP 6.6.1", "notes": ["In our tests this functional took one or more elements, which it isn't run on, to energies that seem too low by over 0.1 eV per atom. A compound could do the same."], "values": {"formation energy": -0.419}, "minus_measured": {"formation energy": -0.05}, "volume_above_measured_percent": -6.2, "magnetic_order": "ferromagnetic"}, {"method": "r²SCAN", "program": "our DFT code", "values": {"formation energy": -0.246, "cohesive energy": 5.67}, "minus_measured": {"formation energy": 0.123, "cohesive energy": 0.22}, "volume_above_measured_percent": -1.2, "magnetic_order": "antiferromagnetic", "vCPU_hours": 2.8, "longest_run": "Our DFT code, r²SCAN relaxation (16 atoms, 280 k-points, spin-polarised, 8 steps): 1.9 min on 16 vCPUs (AMD EPYC)"}, {"method": "r²SCAN", "program": "VASP 6.6.1", "values": {"formation energy": -0.25, "cohesive energy": 5.66}, "minus_measured": {"formation energy": 0.119, "cohesive energy": 0.21}, "volume_above_measured_percent": -1.3, "magnetic_order": "antiferromagnetic"}, {"method": "r²SCAN", "program": "ABINIT 10.8.3", "values": {"formation energy": -0.251}, "minus_measured": {"formation energy": 0.118}, "volume_above_measured_percent": -1.3, "magnetic_order": "antiferromagnetic"}, {"method": "r²SCAN+D3", "program": "our DFT code", "values": {"formation energy": -0.269}, "minus_measured": {"formation energy": 0.1}, "volume_above_measured_percent": -2.5, "magnetic_order": "antiferromagnetic", "vCPU_hours": 2.4, "longest_run": "Our DFT code, r²SCAN+D3 relaxation (16 atoms, 300 k-points, spin-polarised, 8 steps): 1.8 min on 16 vCPUs (AMD EPYC)"}, {"method": "r²SCAN+D4", "program": "our DFT code", "values": {"formation energy": -0.282}, "minus_measured": {"formation energy": 0.087}, "volume_above_measured_percent": -2.4, "magnetic_order": "antiferromagnetic", "vCPU_hours": 2.8, "longest_run": "Our DFT code, r²SCAN+D4 relaxation (16 atoms, 300 k-points, spin-polarised, 10 steps): 2.3 min on 16 vCPUs (AMD EPYC)"}, {"method": "r²SCAN+rVV10", "program": "our DFT code", "values": {"formation energy": -0.26, "cohesive energy": 5.87}, "minus_measured": {"formation energy": 0.109, "cohesive energy": 0.42}, "volume_above_measured_percent": -1.9, "magnetic_order": "antiferromagnetic", "vCPU_hours": 2.5, "longest_run": "Our DFT code, r²SCAN+rVV10 relaxation (16 atoms, 300 k-points, spin-polarised, 8 steps): 77 s on 16 vCPUs (AMD EPYC)"}], "hybrid functionals": [{"method": "B3LYP", "program": "our DFT code", "values": {"formation energy": -0.076}, "minus_measured": {"formation energy": 0.293}, "volume_above_measured_percent": 10.1, "magnetic_order": "ferromagnetic, undecided", "vCPU_hours": 41, "longest_run": "Our DFT code, B3LYP relaxation (16 atoms, 144 k-points, spin-polarised, 12 steps): 52 min on 16 vCPUs (AMD EPYC)"}, {"method": "HSE06", "program": "our DFT code", "values": {"formation energy": -0.16}, "minus_measured": {"formation energy": 0.209}, "volume_above_measured_percent": 7.5, "magnetic_order": "ferromagnetic", "vCPU_hours": 23, "longest_run": "Our DFT code, HSE06 relaxation (16 atoms, 144 k-points, spin-polarised, 8 steps): 37 min on 16 vCPUs (Intel Xeon)"}, {"method": "HSE06+D3", "program": "our DFT code", "values": {"formation energy": -0.192}, "minus_measured": {"formation energy": 0.177}, "volume_above_measured_percent": 3.5, "magnetic_order": "ferromagnetic, undecided", "vCPU_hours": 15, "longest_run": "Our DFT code, HSE06+D3 relaxation (16 atoms, 144 k-points, spin-polarised, 6 steps): 22 min on 16 vCPUs (AMD EPYC)"}, {"method": "HSEsol", "program": "our DFT code", "values": {"formation energy": -0.183}, "minus_measured": {"formation energy": 0.186}, "volume_above_measured_percent": 3.4, "magnetic_order": "ferromagnetic, undecided", "vCPU_hours": 23, "longest_run": "Our DFT code, HSEsol relaxation (16 atoms, 144 k-points, spin-polarised, 8 steps): 39 min on 16 vCPUs (Intel Xeon)"}, {"method": "PBE0", "program": "our DFT code", "values": {"formation energy": -0.161}, "minus_measured": {"formation energy": 0.208}, "volume_above_measured_percent": 7.2, "magnetic_order": "ferromagnetic", "vCPU_hours": 38, "longest_run": "Our DFT code, PBE0 relaxation (16 atoms, 144 k-points, spin-polarised, 9 steps): 60 min on 16 vCPUs (Intel Xeon)"}, {"method": "r²SCAN0", "program": "our DFT code", "values": {"formation energy": -0.153}, "minus_measured": {"formation energy": 0.216}, "volume_above_measured_percent": 8.4, "magnetic_order": "ferromagnetic", "vCPU_hours": 58, "longest_run": "Our DFT code, r²SCAN0 relaxation (16 atoms, 144 k-points, spin-polarised, 11 steps): 2.3 h on 16 vCPUs (Intel Xeon)"}, {"method": "r²SCANh", "program": "our DFT code", "values": {"formation energy": -0.16}, "minus_measured": {"formation energy": 0.209}, "volume_above_measured_percent": 1.7, "magnetic_order": "ferromagnetic, undecided", "vCPU_hours": 21, "longest_run": "Our DFT code, r²SCANh relaxation (16 atoms, 144 k-points, spin-polarised, 6 steps): 35 min on 16 vCPUs (Intel Xeon)"}], "the RPA": [{"method": "RPA", "program": "VASP 6.6.1", "structure_from": "r²SCAN", "magnetic_order_of_its_ground_state": "antiferromagnetic", "uncertainty_of_the_calculation": {"formation energy": 0.05, "cohesive energy": 0.31}, "notes": ["In our two tests on magnetic alloys the RPA was no surer than r²SCAN: both came within 0.02 eV per atom of CoPt's measured formation enthalpy, and bound FePt about 0.1 too strongly.", "The RPA's orbitals, r²SCAN's and not PBEsol's, were chosen here partly because they matched measured energies and volumes slightly better, in tests that may have included this crystal."], "values": {"formation energy": -0.24, "cohesive energy": 5.15}, "minus_measured": {"formation energy": 0.13, "cohesive energy": -0.3}}]}, "without_a_value": [{"methods": ["optB86b-vdW in VASP"], "why": "It ran, and gave no value of this that we count. Its report says: Elemental Fe couldn't be calculated in optB86b-vdW, so there is no formation energy."}, {"methods": ["PBE+U in our DFT code"], "why": "Our set-up doesn't run it: PBE+U's Hubbard U and elements' energies were fitted to oxides, and don't hold in an alloy."}, {"methods": ["SCAN in VASP"], "why": "Our set-up doesn't run it."}, {"methods": ["r²SCAN-L in VASP"], "why": "It gave no result. The electrons settled in another state when the bands were calculated."}, {"methods": ["OFR2 in VASP"], "why": "Our set-up doesn't run it."}, {"methods": ["AFQMC on cohesion, on r²SCAN in our DFT code"], "why": "Our set-up doesn't run it: As it's set up here, AFQMC walks closed shells at one k-point, so it takes only an insulator without moments, and this crystal isn't one."}, {"methods": ["diffusion Monte Carlo on cohesion, on r²SCAN in our DFT code"], "why": "Our set-up doesn't run it: As it's set up here, diffusion Monte Carlo takes only an insulator without moments, and this crystal isn't one."}]}